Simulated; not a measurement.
{"formula": "LiCl", "space_group": "Fm-3m", "property": "thermal expansion", "units": {"linear thermal expansion": "10⁻⁶/K"}, "notes": ["The starting structure is a measured one from the Crystallography Open Database, with 2 atoms in the primitive cell.", "A method without structure_from relaxed the crystal itself. Its time sums all of its runs on this crystal, with any search of magnetic orders. A method with structure_from starts from that ground state, whose runs its time leaves out, and so does one with relaxed_again_from, which then relaxes the crystal by its own method. Runs on elements and free atoms, which many crystals share, are mostly left out too. Machines differ, so like runs' times can differ severalfold. K-points are counted before symmetry."], "notes_on_several_methods": [{"methods": "all", "note": "This first-order formula was chosen here over the full quasi-harmonic one because it matched measured expansions better, and this crystal may have been among those compared."}], "measured": [{"quantity": "linear thermal expansion", "value": 43.8, "conditions": "at room temperature", "source": "quoted by Li, Journal of Physical and Chemical Reference Data, 1976"}], "calculated": {"learned potentials": [{"method": "PET-MAD, quasi-harmonic to first order, on a structure that the potential relaxed and DFT didn't, at 300 K", "program": "the learned potential PET-MAD", "relaxed_again_from": "r²SCAN", "calculation": "quasi-harmonic phonons in a learned potential", "values": {"linear thermal expansion": 43.9}, "minus_measured": {"linear thermal expansion": 0.1}, "vCPU_hours": 0.039, "longest_run": "The learned potential PET-MAD, relaxation, and quasi-harmonic phonons in supercells (2-atom unit cell): 26 s on 4 vCPUs (AMD EPYC)"}, {"method": "PET-OMAD, quasi-harmonic to first order, on a structure that the potential relaxed and DFT didn't, at 300 K", "program": "the learned potential PET-OMAD", "relaxed_again_from": "r²SCAN", "calculation": "quasi-harmonic phonons in a learned potential", "values": {"linear thermal expansion": 44.4}, "minus_measured": {"linear thermal expansion": 0.6}, "vCPU_hours": 0.037, "longest_run": "The learned potential PET-OMAD, relaxation, and quasi-harmonic phonons in supercells (2-atom unit cell): 23 s on 4 vCPUs (AMD EPYC)"}, {"method": "PET-OMat, quasi-harmonic to first order, on a structure that the potential relaxed and DFT didn't, at 300 K", "program": "the learned potential PET-OMat", "relaxed_again_from": "r²SCAN", "calculation": "quasi-harmonic phonons in a learned potential", "values": {"linear thermal expansion": 53.6}, "minus_measured": {"linear thermal expansion": 9.8}, "vCPU_hours": 0.036, "longest_run": "The learned potential PET-OMat, relaxation, and quasi-harmonic phonons in supercells (2-atom unit cell): 24 s on 4 vCPUs (AMD EPYC)"}], "GGAs": [{"method": "PBEsol, quasi-harmonic to first order, at 300 K, on the crystal relaxed again in that", "program": "The DFT code; the learned potential PET-OMAD; the learned potential PET-MAD; the learned potential PET-OMat", "relaxed_again_from": "r²SCAN", "calculation": "quasi-harmonic phonons", "notes": ["Learned potentials only chose its wavevectors and screened its stability."], "values": {"linear thermal expansion": 46.9}, "minus_measured": {"linear thermal expansion": 3.1}, "vCPU_hours": 0.13, "longest_run": "PBEsol single point (8 atoms, 84 k-points): 13 s on 4 vCPUs (Intel Xeon)"}], "meta-GGAs": [{"method": "r²SCAN, quasi-harmonic to first order, at 300 K", "program": "The DFT code; the learned potential PET-OMAD; the learned potential PET-MAD; the learned potential PET-OMat", "structure_from": "r²SCAN", "calculation": "quasi-harmonic phonons", "notes": ["Learned potentials only chose its wavevectors and screened its stability."], "values": {"linear thermal expansion": 47.7}, "minus_measured": {"linear thermal expansion": 3.9}, "vCPU_hours": 0.2, "longest_run": "r²SCAN single point (8 atoms, 84 k-points): 32 s on 4 vCPUs (Intel Xeon)"}]}}